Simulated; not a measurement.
{"formula": "Sm2O3", "space_group": "C2/m", "property": "formation and cohesive energy", "units": {"formation energy": "eV per atom", "cohesive energy": "eV per atom"}, "notes": ["A measured enthalpy of formation is usually for about 298 K, and from the elements in their standard states. It includes zero-point motion and the heat that the compound and its elements take up from 0 K, which a calculated formation energy leaves out.", "The measured volume is a single paper's, mostly at room temperature, and other papers' can differ from it by 1 or 2%.", "The starting structure is a measured one from the Crystallography Open Database, with 15 atoms in the primitive cell.", "Our PAW files hold the 4f electrons of Sm in the core, as those of a trivalent ion, so its 4f moments and levels are left out unless a method treats that shell by name.", "A method without structure_from relaxed the crystal itself. Its time sums all of its runs on this crystal, with any search of magnetic orders. A method with structure_from starts from that ground state, whose runs its time leaves out, and so does one with relaxed_again_from, which then relaxes the crystal by its own method. Runs on elements and free atoms, which many crystals share, are mostly left out too. Machines differ, so like runs' times can differ severalfold. K-points are counted before symmetry."], "measured": [{"quantity": "enthalpy of formation", "value": -3.779, "conditions": "at 298 K, by combustion and solution calorimetry, taken here to be of the form with space group C2/m", "source": "assessed by Konings et al., Journal of Physical and Chemical Reference Data, 2014"}, {"quantity": "cohesive energy", "value": 6.19, "conditions": "as an enthalpy, which we made from the first enthalpy of formation above and the elements' measured enthalpies of atomisation at 298 K", "source": "for the elements, Li, A Compendium of Geochemistry, 2000, Table I-2, mostly from the NBS tables of 1982; Cox et al., CODATA Key Values for Thermodynamics, 1989", "remark": "Vibrations, and the free atoms' spin–orbit coupling, usually put such a value below the cohesive energy that is calculated without them, most of all with light or with heavy elements."}], "calculated": {"learned potentials": [{"method": "MACE-MPA-0 (a learned potential that was trained on PBE), at its own relaxed structure and not DFT's", "program": "UPET 0.3.1; MACE 0.3.16; ASE 3.30", "values": {"formation energy": -3.364}, "minus_measured": {"formation energy": 0.415}, "vCPU_hours": 0.19, "longest_run": "The learned potentials MACE-MPA-0, PET-MAD, PET-OMat and PET-OMATPES, relaxation in each (8 atoms): 48 s on 4 vCPUs (AMD EPYC)", "time_is_shared_with": ["PET-OMat"]}, {"method": "PET-OMat (a learned potential that was trained on PBE), at its own relaxed structure and not DFT's", "program": "UPET 0.3.1; MACE 0.3.16; ASE 3.30", "values": {"formation energy": -3.416}, "minus_measured": {"formation energy": 0.363}, "vCPU_hours": 0.19, "longest_run": "The learned potentials MACE-MPA-0, PET-MAD, PET-OMat and PET-OMATPES, relaxation in each (8 atoms): 48 s on 4 vCPUs (AMD EPYC)", "time_is_shared_with": ["MACE-MPA-0"]}], "the local density approximation": [{"method": "LDA", "program": "our DFT code", "notes": ["Its PAW files were made for PBE, and in tests two programs' LDA formation energies typically differed by 0.01 eV per atom, and by 0.02 in oxides."], "values": {"formation energy": -3.735}, "minus_measured": {"formation energy": 0.044}, "volume_above_measured_percent": -4.7, "vCPU_hours": 0.14, "longest_run": "Our DFT code, LDA relaxation (15 atoms, 60 k-points, 7 steps): 39 s on 4 vCPUs (Intel Xeon)"}], "GGAs": [{"method": "BLYP", "program": "our DFT code", "values": {"formation energy": -3.527}, "minus_measured": {"formation energy": 0.252}, "volume_above_measured_percent": 5.5, "vCPU_hours": 0.12, "longest_run": "Our DFT code, BLYP relaxation (15 atoms, 60 k-points, 7 steps): 29 s on 4 vCPUs (AMD EPYC)"}, {"method": "PBE", "program": "VASP 6.6.1", "values": {"formation energy": -3.389}, "minus_measured": {"formation energy": 0.39}, "volume_above_measured_percent": 1.9}, {"method": "PBE", "program": "our DFT code", "values": {"formation energy": -3.379}, "minus_measured": {"formation energy": 0.4}, "volume_above_measured_percent": 2.0, "vCPU_hours": 0.15, "longest_run": "Our DFT code, PBE relaxation (15 atoms, 60 k-points, 8 steps): 51 s on 4 vCPUs (Intel Xeon)"}, {"method": "PBEsol", "program": "our DFT code", "values": {"formation energy": -3.467}, "minus_measured": {"formation energy": 0.312}, "volume_above_measured_percent": -2.0, "vCPU_hours": 0.11, "longest_run": "Our DFT code, PBEsol relaxation (15 atoms, 60 k-points, 7 steps): 27 s on 4 vCPUs (AMD EPYC)"}, {"method": "PBEsol", "program": "VASP 6.6.1", "values": {"formation energy": -3.48}, "minus_measured": {"formation energy": 0.299}, "volume_above_measured_percent": -2.0}, {"method": "revPBE", "program": "our DFT code", "values": {"formation energy": -3.226}, "minus_measured": {"formation energy": 0.553}, "volume_above_measured_percent": 4.0, "vCPU_hours": 0.11, "longest_run": "Our DFT code, revPBE relaxation (15 atoms, 60 k-points, 7 steps): 29 s on 4 vCPUs (AMD EPYC)"}, {"method": "RPBE", "program": "our DFT code", "values": {"formation energy": -3.212}, "minus_measured": {"formation energy": 0.567}, "volume_above_measured_percent": 4.8, "vCPU_hours": 0.19, "longest_run": "Our DFT code, RPBE relaxation (15 atoms, 60 k-points, 9 steps): 82 s on 4 vCPUs (AMD EPYC)"}], "GGAs with dispersion forces": [{"method": "BEEF-vdW", "program": "VASP 6.6.1", "values": {"formation energy": -3.438}, "minus_measured": {"formation energy": 0.341}, "volume_above_measured_percent": 3.2}, {"method": "optB86b-vdW", "program": "VASP 6.6.1", "values": {"formation energy": -3.601}, "minus_measured": {"formation energy": 0.178}, "volume_above_measured_percent": -0.3}, {"method": "optB88-vdW", "program": "VASP 6.6.1", "values": {"formation energy": -3.691}, "minus_measured": {"formation energy": 0.088}, "volume_above_measured_percent": 0.9}, {"method": "PBE+D3", "program": "our DFT code", "values": {"formation energy": -3.468}, "minus_measured": {"formation energy": 0.311}, "volume_above_measured_percent": -0.1, "vCPU_hours": 0.17, "longest_run": "Our DFT code, PBE+D3 relaxation (15 atoms, 60 k-points, 7 steps): 47 s on 4 vCPUs (Intel Xeon)"}, {"method": "rev-vdW-DF2", "program": "VASP 6.6.1", "values": {"formation energy": -3.588}, "minus_measured": {"formation energy": 0.191}, "volume_above_measured_percent": 0.0}, {"method": "revPBE+D3", "program": "our DFT code", "values": {"formation energy": -3.399}, "minus_measured": {"formation energy": 0.38}, "volume_above_measured_percent": 0.1, "vCPU_hours": 0.12, "longest_run": "Our DFT code, revPBE+D3 single point with band energies (15 atoms, 60 k-points, bands at 88 k-points): 25 s on 4 vCPUs (AMD EPYC)"}, {"method": "rVV10", "program": "VASP 6.6.1", "values": {"formation energy": -3.607}, "minus_measured": {"formation energy": 0.172}, "volume_above_measured_percent": 3.2}, {"method": "vdW-DF-cx", "program": "VASP 6.6.1", "values": {"formation energy": -3.543}, "minus_measured": {"formation energy": 0.236}, "volume_above_measured_percent": -1.3}, {"method": "vdW-DF2", "program": "VASP 6.6.1", "values": {"formation energy": -3.747}, "minus_measured": {"formation energy": 0.032}, "volume_above_measured_percent": 7.5}, {"method": "vdW-DF3-opt2", "program": "VASP 6.6.1", "values": {"formation energy": -3.624}, "minus_measured": {"formation energy": 0.155}, "volume_above_measured_percent": -0.5}, {"method": "BEEF-vdW, with its ensemble's spread", "program": "VASP 6.6.1", "relaxed_again_from": "r²SCAN", "uncertainty_of_the_calculation": {"formation energy": 0.31}, "values": {"formation energy": -3.438}, "minus_measured": {"formation energy": 0.341}}], "meta-GGAs": [{"method": "LAK", "program": "VASP 6.6.1", "values": {"formation energy": -3.686}, "minus_measured": {"formation energy": 0.093}, "volume_above_measured_percent": 3.2}, {"method": "MS2", "program": "VASP 6.6.1", "values": {"formation energy": -3.467}, "minus_measured": {"formation energy": 0.312}, "volume_above_measured_percent": -1.6}, {"method": "revTPSS", "program": "VASP 6.6.1", "notes": ["In our tests this functional took one or more elements, which it isn't run on, to energies that seem too low by over 0.1 eV per atom. A compound could do the same."], "values": {"formation energy": -3.425}, "minus_measured": {"formation energy": 0.354}, "volume_above_measured_percent": 0.1}, {"method": "SCAN", "program": "VASP 6.6.1", "values": {"formation energy": -3.73}, "minus_measured": {"formation energy": 0.049}, "volume_above_measured_percent": -1.0}], "hybrid functionals": [{"method": "B3LYP", "program": "our DFT code", "values": {"formation energy": -3.715}, "minus_measured": {"formation energy": 0.064}, "volume_above_measured_percent": 2.9, "vCPU_hours": 0.96, "longest_run": "Our DFT code, B3LYP relaxation (15 atoms, 15 k-points, 6 steps): 1.7 min on 16 vCPUs (AMD EPYC)"}, {"method": "HSE06+D3", "program": "our DFT code", "values": {"formation energy": -3.636}, "minus_measured": {"formation energy": 0.143}, "volume_above_measured_percent": -3.2, "vCPU_hours": 1.3, "longest_run": "Our DFT code, HSE06 single point with band energies (15 atoms, 36 k-points, bands at 6 k-points): 2.0 min on 16 vCPUs (AMD EPYC)"}, {"method": "HSEsol", "program": "our DFT code", "values": {"formation energy": -3.624}, "minus_measured": {"formation energy": 0.155}, "volume_above_measured_percent": -2.9, "vCPU_hours": 1.1, "longest_run": "Our DFT code, HSEsol relaxation (15 atoms, 15 k-points, 6 steps): 1.7 min on 16 vCPUs (AMD EPYC)"}, {"method": "r²SCAN0", "program": "our DFT code", "values": {"formation energy": -3.756}, "minus_measured": {"formation energy": 0.023}, "volume_above_measured_percent": -1.2, "vCPU_hours": 1.2, "longest_run": "Our DFT code, r²SCAN0 single point with band energies (15 atoms, 30 k-points, bands at 5 k-points): 2.1 min on 16 vCPUs (Intel Xeon)"}], "the RPA": [{"method": "RPA", "program": "VASP 6.6.1", "structure_from": "r²SCAN", "uncertainty_of_the_calculation": {"formation energy": 0.17}, "notes": ["The RPA's orbitals, r²SCAN's and not PBEsol's, were chosen here partly because they matched measured energies and volumes slightly better, in tests that may have included this crystal."], "values": {"formation energy": -3.7}, "minus_measured": {"formation energy": 0.08}, "notes_on_the_results": {"notes": ["Pr to Sm are taken as trivalent, with the 4f shell frozen, and the error has a rough allowance for their atomic datasets. In our tests the RPA missed six of their compounds' measured formation enthalpies by 0.04 to 0.22 eV per atom, and r²SCAN by 0.05 to 0.14, and the two bound PrO₂, in which Pr isn't trivalent, 0.7 and 0.5 too weakly."]}}]}, "without_a_value": [{"methods": ["HSE06 in VASP"], "why": "Our set-up doesn't run it."}, {"methods": ["AM05 in VASP"], "why": "It ran, and gave no value of this that we count. Its report says: Elemental O couldn't be calculated in AM05, so there is no formation energy."}, {"methods": ["r²SCAN in ABINIT"], "why": "Our set-up doesn't run it."}, {"methods": ["r²SCAN-L in VASP"], "why": "Our set-up doesn't run it."}, {"methods": ["OFR2 in VASP"], "why": "Our set-up doesn't run it."}, {"methods": ["AFQMC on cohesion, on r²SCAN in our DFT code"], "why": "Our set-up doesn't run it: AFQMC isn't set up for Sm, for want of an atomic dataset with which its Hartree–Fock and RPA parts are known to be sound."}, {"methods": ["diffusion Monte Carlo on cohesion, on r²SCAN in our DFT code"], "why": "Our set-up doesn't run it: This tool has no energy for a free atom of Sm."}]}